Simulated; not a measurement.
{"formula": "HfPdSn", "space_group": "F-43m", "property": "cell", "units": {"volume": "Å³ per atom", "a": "Å"}, "notes": ["The measured volume is a single paper's, mostly at room temperature, and other papers' can differ from it by 1 or 2%.", "A calculated cell leaves out zero-point and thermal expansion, unless its method names them.", "The starting structure is a measured one from the Crystallography Open Database, with 3 atoms in the primitive cell.", "A method without structure_from relaxed the crystal itself. Its time sums all of its runs on this crystal, with any search of magnetic orders. A method with structure_from starts from that ground state, whose runs its time leaves out, and so does one with relaxed_again_from, which then relaxes the crystal by its own method. Runs on elements and free atoms, which many crystals share, are mostly left out too. Machines differ, so like runs' times can differ severalfold. K-points are counted before symmetry."], "measured": [{"quantity": "volume", "value": 20.83, "conditions": "at an unlisted temperature", "source": "Marazza et al., Journal of the Less-Common Metals 39, 341, 1975; COD 1527754"}, {"quantity": "a", "value": 6.299, "conditions": "at an unlisted temperature", "source": "Marazza et al., Journal of the Less-Common Metals 39, 341, 1975; COD 1527754"}], "calculated": {"learned potentials": [{"method": "MACE-MPA-0 (a learned potential that was trained on PBE), at its own relaxed structure and not DFT's", "program": "UPET 0.3.1; MACE 0.3.16; ASE 3.30", "calculation": "a look by learned potentials", "values": {"volume": 21.54}, "minus_measured": {"volume": 0.71}, "vCPU_hours": 0.56, "longest_run": "The learned potentials MACE-MPA-0, PET-MAD, PET-OMat and PET-OMATPES, relaxation in each (2 atoms): 31 s on 4 vCPUs (AMD EPYC)", "time_is_shared_with": ["PET-MAD", "PET-OMATPES", "PET-OMat"]}, {"method": "PET-MAD (a learned potential that was trained on r²SCAN), at its own relaxed structure and not DFT's", "program": "UPET 0.3.1; MACE 0.3.16; ASE 3.30", "calculation": "a look by learned potentials", "values": {"volume": 21.01}, "minus_measured": {"volume": 0.18}, "vCPU_hours": 0.56, "longest_run": "The learned potentials MACE-MPA-0, PET-MAD, PET-OMat and PET-OMATPES, relaxation in each (2 atoms): 31 s on 4 vCPUs (AMD EPYC)", "time_is_shared_with": ["PET-OMATPES", "PET-OMat", "MACE-MPA-0"]}, {"method": "PET-OMat (a learned potential that was trained on PBE), at its own relaxed structure and not DFT's", "program": "UPET 0.3.1; MACE 0.3.16; ASE 3.30", "calculation": "a look by learned potentials", "values": {"volume": 21.44}, "minus_measured": {"volume": 0.61}, "vCPU_hours": 0.56, "longest_run": "The learned potentials MACE-MPA-0, PET-MAD, PET-OMat and PET-OMATPES, relaxation in each (2 atoms): 31 s on 4 vCPUs (AMD EPYC)", "time_is_shared_with": ["PET-MAD", "PET-OMATPES", "MACE-MPA-0"]}, {"method": "PET-OMATPES (a learned potential that was trained on r²SCAN), at its own relaxed structure and not DFT's", "program": "UPET 0.3.1; MACE 0.3.16; ASE 3.30", "calculation": "a look by learned potentials", "values": {"volume": 21.02}, "minus_measured": {"volume": 0.19}, "vCPU_hours": 0.56, "longest_run": "The learned potentials MACE-MPA-0, PET-MAD, PET-OMat and PET-OMATPES, relaxation in each (2 atoms): 31 s on 4 vCPUs (AMD EPYC)", "time_is_shared_with": ["PET-MAD", "PET-OMat", "MACE-MPA-0"]}], "the local density approximation": [{"method": "LDA", "program": "our DFT code", "values": {"volume": 20.14, "a": 6.229}, "minus_measured": {"volume": -0.69, "a": -0.07}, "volume_above_measured_percent": -3.3, "vCPU_hours": 0.021, "longest_run": "Our DFT code, LDA relaxation (3 atoms, 7×7×7 k-mesh, 4 steps): 3 s on 4 vCPUs (AMD EPYC)"}], "GGAs": [{"method": "AM05", "program": "VASP 6.6.1", "values": {"volume": 20.59, "a": 6.275}, "minus_measured": {"volume": -0.24, "a": -0.024}, "volume_above_measured_percent": -1.1}, {"method": "BLYP", "program": "our DFT code", "values": {"volume": 22.46, "a": 6.459}, "minus_measured": {"volume": 1.63, "a": 0.16}, "volume_above_measured_percent": 7.8, "vCPU_hours": 0.018, "longest_run": "Our DFT code, BLYP single point with band energies (3 atoms, 7×7×7 k-mesh, bands at 72 k-points): 4 s on 4 vCPUs (AMD EPYC)"}, {"method": "PBE", "program": "VASP 6.6.1", "values": {"volume": 21.43, "a": 6.359}, "minus_measured": {"volume": 0.6, "a": 0.06}, "volume_above_measured_percent": 2.9}, {"method": "PBE", "program": "our DFT code", "values": {"volume": 21.5, "a": 6.366}, "minus_measured": {"volume": 0.67, "a": 0.067}, "volume_above_measured_percent": 3.2, "vCPU_hours": 0.02, "longest_run": "Our DFT code, PBE single point (3 atoms, 5×5×5 k-mesh, spin-polarised): 3 s on 4 vCPUs (AMD EPYC)"}, {"method": "PBEsol", "program": "our DFT code", "values": {"volume": 20.67, "a": 6.284}, "minus_measured": {"volume": -0.16, "a": -0.015}, "volume_above_measured_percent": -0.7, "vCPU_hours": 0.023, "longest_run": "Our DFT code, PBEsol single point (3 atoms, 5×5×5 k-mesh, spin-polarised): 3 s on 4 vCPUs (AMD EPYC)"}, {"method": "PBEsol", "program": "VASP 6.6.1", "values": {"volume": 20.63, "a": 6.279}, "minus_measured": {"volume": -0.2, "a": -0.02}, "volume_above_measured_percent": -1.0}, {"method": "revPBE", "program": "our DFT code", "values": {"volume": 21.84, "a": 6.4}, "minus_measured": {"volume": 1.01, "a": 0.101}, "volume_above_measured_percent": 4.9, "vCPU_hours": 0.026, "longest_run": "Our DFT code, revPBE relaxation (3 atoms, 7×7×7 k-mesh, 4 steps): 4 s on 4 vCPUs (AMD EPYC)"}, {"method": "RPBE", "program": "our DFT code", "values": {"volume": 21.98, "a": 6.413}, "minus_measured": {"volume": 1.15, "a": 0.114}, "volume_above_measured_percent": 5.5, "vCPU_hours": 0.023, "longest_run": "Our DFT code, RPBE single point with band energies (3 atoms, 7×7×7 k-mesh, bands at 72 k-points): 4 s on 4 vCPUs (AMD EPYC)"}], "GGAs with dispersion forces": [{"method": "BEEF-vdW", "program": "VASP 6.6.1", "values": {"volume": 21.72, "a": 6.388}, "minus_measured": {"volume": 0.89, "a": 0.089}, "volume_above_measured_percent": 4.3}, {"method": "optB86b-vdW", "program": "VASP 6.6.1", "values": {"volume": 20.96, "a": 6.312}, "minus_measured": {"volume": 0.13, "a": 0.013}, "volume_above_measured_percent": 0.6}, {"method": "optB88-vdW", "program": "VASP 6.6.1", "values": {"volume": 21.3, "a": 6.346}, "minus_measured": {"volume": 0.47, "a": 0.047}, "volume_above_measured_percent": 2.3}, {"method": "PBE+D3", "program": "our DFT code", "values": {"volume": 20.86, "a": 6.302}, "minus_measured": {"volume": 0.03, "a": 0.003}, "volume_above_measured_percent": 0.2, "vCPU_hours": 0.024, "longest_run": "Our DFT code, PBE+D3 single point with band energies (3 atoms, 7×7×7 k-mesh, bands at 11 k-points): 4 s on 4 vCPUs (AMD EPYC)"}, {"method": "rev-vdW-DF2", "program": "VASP 6.6.1", "values": {"volume": 21.03, "a": 6.32}, "minus_measured": {"volume": 0.2, "a": 0.021}, "volume_above_measured_percent": 1.0}, {"method": "revPBE+D3", "program": "our DFT code", "values": {"volume": 20.64, "a": 6.28}, "minus_measured": {"volume": -0.19, "a": -0.019}, "volume_above_measured_percent": -0.9, "vCPU_hours": 0.024, "longest_run": "Our DFT code, revPBE+D3 single point (3 atoms, 5×5×5 k-mesh, spin-polarised): 3 s on 4 vCPUs (AMD EPYC)"}, {"method": "rVV10", "program": "VASP 6.6.1", "values": {"volume": 21.91, "a": 6.406}, "minus_measured": {"volume": 1.08, "a": 0.107}, "volume_above_measured_percent": 5.2}, {"method": "vdW-DF-cx", "program": "VASP 6.6.1", "values": {"volume": 20.69, "a": 6.285}, "minus_measured": {"volume": -0.14, "a": -0.014}, "volume_above_measured_percent": -0.7}, {"method": "vdW-DF2", "program": "VASP 6.6.1", "values": {"volume": 23.09, "a": 6.519}, "minus_measured": {"volume": 2.26, "a": 0.22}, "volume_above_measured_percent": 10.8}, {"method": "vdW-DF3-opt2", "program": "VASP 6.6.1", "values": {"volume": 20.96, "a": 6.313}, "minus_measured": {"volume": 0.13, "a": 0.014}, "volume_above_measured_percent": 0.7}], "meta-GGAs": [{"method": "LAK", "program": "VASP 6.6.1", "values": {"volume": 22.02, "a": 6.417}, "minus_measured": {"volume": 1.19, "a": 0.118}, "volume_above_measured_percent": 5.7}, {"method": "MS2", "program": "VASP 6.6.1", "values": {"volume": 20.65, "a": 6.281}, "minus_measured": {"volume": -0.18, "a": -0.018}, "volume_above_measured_percent": -0.8}, {"method": "OFR2", "program": "VASP 6.6.1", "values": {"volume": 20.7, "a": 6.286}, "minus_measured": {"volume": -0.13, "a": -0.013}, "volume_above_measured_percent": -0.6}, {"method": "r²SCAN", "program": "our DFT code", "values": {"volume": 21.07, "a": 6.323}, "minus_measured": {"volume": 0.24, "a": 0.024}, "volume_above_measured_percent": 1.2, "vCPU_hours": 0.026, "longest_run": "Our DFT code, r²SCAN relaxation (3 atoms, 7×7×7 k-mesh, 4 steps): 4 s on 4 vCPUs (AMD EPYC)"}, {"method": "r²SCAN", "program": "VASP 6.6.1", "values": {"volume": 21.01, "a": 6.317}, "minus_measured": {"volume": 0.18, "a": 0.018}, "volume_above_measured_percent": 0.9}, {"method": "r²SCAN", "program": "ABINIT 10.8.3", "values": {"volume": 21.08, "a": 6.325}, "minus_measured": {"volume": 0.25, "a": 0.026}, "volume_above_measured_percent": 1.2}, {"method": "r²SCAN+D3", "program": "our DFT code", "values": {"volume": 20.8, "a": 6.296}, "minus_measured": {"volume": -0.03, "a": -0.003}, "volume_above_measured_percent": -0.1, "vCPU_hours": 0.021, "longest_run": "Our DFT code, r²SCAN+D3 single point with band energies (3 atoms, 7×7×7 k-mesh, bands at 73 k-points): 4 s on 4 vCPUs (AMD EPYC)"}, {"method": "r²SCAN+D4", "program": "our DFT code", "values": {"volume": 20.94, "a": 6.311}, "minus_measured": {"volume": 0.11, "a": 0.012}, "volume_above_measured_percent": 0.6, "vCPU_hours": 0.02, "longest_run": "Our DFT code, r²SCAN+D4 relaxation (3 atoms, 7×7×7 k-mesh, 4 steps): 4 s on 4 vCPUs (AMD EPYC)"}, {"method": "r²SCAN+rVV10", "program": "our DFT code", "values": {"volume": 20.85, "a": 6.301}, "minus_measured": {"volume": 0.02, "a": 0.002}, "volume_above_measured_percent": 0.1, "vCPU_hours": 0.029, "longest_run": "Our DFT code, r²SCAN+rVV10 relaxation (3 atoms, 7×7×7 k-mesh, 4 steps): 4 s on 4 vCPUs (AMD EPYC)"}, {"method": "SCAN", "program": "VASP 6.6.1", "values": {"volume": 20.63, "a": 6.279}, "minus_measured": {"volume": -0.2, "a": -0.02}, "volume_above_measured_percent": -0.9}], "hybrid functionals": [{"method": "B3LYP", "program": "our DFT code", "values": {"volume": 21.8, "a": 6.395}, "minus_measured": {"volume": 0.97, "a": 0.096}, "volume_above_measured_percent": 4.6, "vCPU_hours": 0.33, "longest_run": "Our DFT code, B3LYP single point (3 atoms, 5×5×5 k-mesh, spin-polarised): 23 s on 16 vCPUs (Intel Xeon)"}, {"method": "HSE06", "program": "our DFT code", "values": {"volume": 21.02, "a": 6.319}, "minus_measured": {"volume": 0.19, "a": 0.02}, "volume_above_measured_percent": 0.9, "vCPU_hours": 0.34, "longest_run": "Our DFT code, HSE06 single point (3 atoms, 5×5×5 k-mesh, spin-polarised): 25 s on 16 vCPUs (Intel Xeon)"}, {"method": "HSE06", "program": "VASP 6.6.1", "values": {"volume": 20.89, "a": 6.305}, "minus_measured": {"volume": 0.06, "a": 0.006}, "volume_above_measured_percent": 0.3}, {"method": "HSE06+D3", "program": "our DFT code", "values": {"volume": 20.19, "a": 6.234}, "minus_measured": {"volume": -0.64, "a": -0.065}, "volume_above_measured_percent": -3.1, "vCPU_hours": 0.32, "longest_run": "Our DFT code, HSE06+D3 single point (3 atoms, 5×5×5 k-mesh, spin-polarised): 19 s on 16 vCPUs (Intel Xeon)"}, {"method": "HSEsol", "program": "our DFT code", "values": {"volume": 20.5, "a": 6.266}, "minus_measured": {"volume": -0.33, "a": -0.033}, "volume_above_measured_percent": -1.6, "vCPU_hours": 0.37, "longest_run": "Our DFT code, HSEsol relaxation (3 atoms, 5×5×5 k-mesh, 5 steps): 27 s on 16 vCPUs (AMD EPYC)"}, {"method": "PBE0", "program": "our DFT code", "values": {"volume": 21.02, "a": 6.318}, "minus_measured": {"volume": 0.19, "a": 0.019}, "volume_above_measured_percent": 0.9, "vCPU_hours": 0.29, "longest_run": "Our DFT code, PBE0 single point (3 atoms, 5×5×5 k-mesh, spin-polarised): 22 s on 16 vCPUs (AMD EPYC)"}, {"method": "r²SCAN0", "program": "our DFT code", "values": {"volume": 20.8, "a": 6.296}, "minus_measured": {"volume": -0.03, "a": -0.003}, "volume_above_measured_percent": -0.1, "vCPU_hours": 0.35, "longest_run": "Our DFT code, r²SCAN0 single point (3 atoms, 5×5×5 k-mesh, spin-polarised): 32 s on 16 vCPUs (AMD EPYC)"}, {"method": "r²SCANh", "program": "our DFT code", "values": {"volume": 20.95, "a": 6.312}, "minus_measured": {"volume": 0.12, "a": 0.013}, "volume_above_measured_percent": 0.6, "vCPU_hours": 0.27, "longest_run": "Our DFT code, r²SCANh single point (3 atoms, 5×5×5 k-mesh, spin-polarised): 15 s on 16 vCPUs (AMD EPYC)"}]}, "without_a_value": [{"methods": ["revTPSS in VASP"], "why": "Our set-up doesn't run it."}, {"methods": ["r²SCAN-L in VASP"], "why": "Our set-up doesn't run it."}]}